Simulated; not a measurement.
{"formula": "TbB2", "space_group": "P6/mmm", "property": "magnetic order and moments", "units": {}, "notes": ["A real order can be non-collinear, or repeat over a longer distance than any of the few arrangements that are calculated.", "The measured volume is a single paper's, mostly at room temperature, and other papers' can differ from it by 1 or 2%.", "The starting structure is a measured one from the Crystallography Open Database, with 3 atoms in the primitive cell.", "Our PAW files hold the 4f electrons of Tb in the core, as those of a trivalent ion, so its 4f moments and levels are left out unless a method treats that shell by name.", "A method without structure_from relaxed the crystal itself. Its time sums all of its runs on this crystal, with any search of magnetic orders. A method with structure_from starts from that ground state, whose runs its time leaves out, and so does one with relaxed_again_from, which then relaxes the crystal by its own method. Runs on elements and free atoms, which many crystals share, are mostly left out too. Machines differ, so like runs' times can differ severalfold. K-points are counted before symmetry."], "measured": [{"quantity": "magnetic order", "value": "ferromagnetic", "conditions": "at low temperature", "source": "quoted by Terashima et al., arXiv:2306.15153, 2023", "remark": "The calculation holds the 4f electrons of Tb in the core, and so leaves out their moments."}], "calculated": {"the local density approximation": [{"method": "LDA, among collinear orders", "program": "our DFT code", "values": {"magnetic order": "none"}, "volume_above_measured_percent": -4.4, "vCPU_hours": 0.022, "longest_run": "Our DFT code, LDA relaxation (3 atoms, 6,800 k-points, 5 steps): 9 s on 4 vCPUs (AMD EPYC)"}], "GGAs": [{"method": "AM05, among collinear orders", "program": "VASP 6.6.1", "values": {"magnetic order": "none"}, "volume_above_measured_percent": -2.2}, {"method": "BLYP, among collinear orders", "program": "our DFT code", "values": {"magnetic order": "none"}, "volume_above_measured_percent": 4.0, "vCPU_hours": 0.021, "longest_run": "Our DFT code, BLYP relaxation (3 atoms, 6,800 k-points, 5 steps): 9 s on 4 vCPUs (AMD EPYC)"}, {"method": "PBE, among collinear orders", "program": "VASP 6.6.1", "values": {"magnetic order": "none"}, "volume_above_measured_percent": 0.7}, {"method": "PBE, among collinear orders", "program": "our DFT code", "values": {"magnetic order": "none"}, "volume_above_measured_percent": 0.8, "vCPU_hours": 0.021, "longest_run": "Our DFT code, PBE relaxation (3 atoms, 6,800 k-points, 5 steps): 9 s on 4 vCPUs (AMD EPYC)"}, {"method": "PBEsol, among collinear orders", "program": "our DFT code", "values": {"magnetic order": "none"}, "volume_above_measured_percent": -1.8, "vCPU_hours": 0.021, "longest_run": "Our DFT code, PBEsol relaxation (3 atoms, 6,800 k-points, 5 steps): 9 s on 4 vCPUs (AMD EPYC)"}, {"method": "PBEsol, among collinear orders", "program": "VASP 6.6.1", "values": {"magnetic order": "none"}, "volume_above_measured_percent": -1.9}, {"method": "revPBE, among collinear orders", "program": "our DFT code", "values": {"magnetic order": "none"}, "volume_above_measured_percent": 2.4, "vCPU_hours": 0.021, "longest_run": "Our DFT code, revPBE relaxation (3 atoms, 6,800 k-points, 5 steps): 9 s on 4 vCPUs (AMD EPYC)"}, {"method": "RPBE, among collinear orders", "program": "our DFT code", "values": {"magnetic order": "none"}, "volume_above_measured_percent": 2.9, "vCPU_hours": 0.021, "longest_run": "Our DFT code, RPBE relaxation (3 atoms, 6,800 k-points, 5 steps): 9 s on 4 vCPUs (AMD EPYC)"}], "GGAs with dispersion forces": [{"method": "BEEF-vdW, among collinear orders", "program": "VASP 6.6.1", "values": {"magnetic order": "none"}, "volume_above_measured_percent": 0.8}, {"method": "optB86b-vdW, among collinear orders", "program": "VASP 6.6.1", "values": {"magnetic order": "none"}, "volume_above_measured_percent": -0.1}, {"method": "optB88-vdW, among collinear orders", "program": "VASP 6.6.1", "values": {"magnetic order": "none"}, "volume_above_measured_percent": 0.8}, {"method": "PBE+D3, among collinear orders", "program": "our DFT code", "values": {"magnetic order": "none"}, "volume_above_measured_percent": -1.8, "vCPU_hours": 0.022, "longest_run": "Our DFT code, PBE+D3 relaxation (3 atoms, 6,800 k-points, 5 steps): 9 s on 4 vCPUs (AMD EPYC)"}, {"method": "rev-vdW-DF2, among collinear orders", "program": "VASP 6.6.1", "values": {"magnetic order": "none"}, "volume_above_measured_percent": -0.3}, {"method": "revPBE+D3, among collinear orders", "program": "our DFT code", "values": {"magnetic order": "none"}, "volume_above_measured_percent": -2.5, "vCPU_hours": 0.021, "longest_run": "Our DFT code, revPBE+D3 relaxation (3 atoms, 6,800 k-points, 5 steps): 8 s on 4 vCPUs (AMD EPYC)"}, {"method": "rVV10, among collinear orders", "program": "VASP 6.6.1", "values": {"magnetic order": "none"}, "volume_above_measured_percent": 2.0}, {"method": "vdW-DF-cx, among collinear orders", "program": "VASP 6.6.1", "values": {"magnetic order": "none"}, "volume_above_measured_percent": -0.6}, {"method": "vdW-DF2, among collinear orders", "program": "VASP 6.6.1", "values": {"magnetic order": "none"}, "volume_above_measured_percent": 5.1}, {"method": "vdW-DF3-opt2, among collinear orders", "program": "VASP 6.6.1", "values": {"magnetic order": "none"}, "volume_above_measured_percent": -0.7}], "meta-GGAs": [{"method": "LAK, among collinear orders", "program": "VASP 6.6.1", "values": {"magnetic order": "none"}, "volume_above_measured_percent": 2.3}, {"method": "MS2, among collinear orders", "program": "VASP 6.6.1", "values": {"magnetic order": "none"}, "volume_above_measured_percent": -2.1}, {"method": "revTPSS, among collinear orders", "program": "VASP 6.6.1", "values": {"magnetic order": "none"}, "volume_above_measured_percent": -1.3}, {"method": "r²SCAN+D3, among collinear orders", "program": "our DFT code", "values": {"magnetic order": "none"}, "volume_above_measured_percent": -0.4, "vCPU_hours": 0.037, "longest_run": "Our DFT code, r²SCAN+D3 relaxation (3 atoms, 6,800 k-points, 7 steps): 10 s on 4 vCPUs (AMD EPYC)"}, {"method": "r²SCAN+D4, among collinear orders", "program": "our DFT code", "values": {"magnetic order": "none"}, "volume_above_measured_percent": -0.2, "vCPU_hours": 0.032, "longest_run": "Our DFT code, r²SCAN+D4 relaxation (3 atoms, 6,800 k-points, 6 steps): 8 s on 4 vCPUs (AMD EPYC)"}, {"method": "r²SCAN+rVV10, among collinear orders", "program": "our DFT code", "values": {"magnetic order": "none"}, "volume_above_measured_percent": 0.1, "vCPU_hours": 0.061, "longest_run": "Our DFT code, r²SCAN+rVV10 relaxation (3 atoms, 6,800 k-points, 6 steps): 8 s on 16 vCPUs (Intel Xeon)"}, {"method": "r²SCAN, among collinear orders", "program": "our DFT code", "values": {"magnetic order": "none"}, "volume_above_measured_percent": 0.7, "vCPU_hours": 0.033, "longest_run": "Our DFT code, r²SCAN relaxation (3 atoms, 6,800 k-points, 6 steps): 8 s on 4 vCPUs (AMD EPYC)"}, {"method": "r²SCAN, among collinear orders", "program": "VASP 6.6.1", "values": {"magnetic order": "none"}, "volume_above_measured_percent": 0.8}, {"method": "SCAN, among collinear orders", "program": "VASP 6.6.1", "values": {"magnetic order": "none"}, "volume_above_measured_percent": -0.7}], "hybrid functionals": [{"method": "B3LYP, among a few collinear orders from r²SCAN's search", "program": "our DFT code", "values": {"magnetic order": "none"}, "volume_above_measured_percent": 2.3, "vCPU_hours": 0.97, "longest_run": "Our DFT code, B3LYP relaxation (3 atoms, 800 k-points, 6 steps): 3.5 min on 16 vCPUs (AMD EPYC)"}, {"method": "HSE06+D3, among a few collinear orders from r²SCAN's search", "program": "our DFT code", "values": {"magnetic order": "none"}, "volume_above_measured_percent": -3.3, "vCPU_hours": 1.1, "longest_run": "Our DFT code, HSE06+D3 relaxation (3 atoms, 800 k-points, 6 steps): 3.7 min on 16 vCPUs (AMD EPYC)"}, {"method": "HSE06, among a few collinear orders from r²SCAN's search", "program": "our DFT code", "values": {"magnetic order": "none"}, "volume_above_measured_percent": 0.0, "vCPU_hours": 0.93, "longest_run": "Our DFT code, HSE06 relaxation (3 atoms, 800 k-points, 6 steps): 3.4 min on 16 vCPUs (AMD EPYC)"}, {"method": "HSEsol, among a few collinear orders from r²SCAN's search", "program": "our DFT code", "values": {"magnetic order": "none"}, "volume_above_measured_percent": -1.7, "vCPU_hours": 0.63, "longest_run": "Our DFT code, HSEsol relaxation (3 atoms, 800 k-points, 6 steps): 2.2 min on 16 vCPUs (AMD EPYC)"}, {"method": "PBE0, among a few collinear orders from r²SCAN's search", "program": "our DFT code", "values": {"magnetic order": "none"}, "volume_above_measured_percent": 0.0, "vCPU_hours": 0.57, "longest_run": "Our DFT code, PBE0 relaxation (3 atoms, 800 k-points, 6 steps): 2.0 min on 16 vCPUs (Intel Xeon)"}, {"method": "r²SCAN0, among a few collinear orders from r²SCAN's search", "program": "our DFT code", "values": {"magnetic order": "none"}, "volume_above_measured_percent": 0.1, "vCPU_hours": 0.65, "longest_run": "Our DFT code, r²SCAN0 relaxation (3 atoms, 800 k-points, 6 steps): 2.3 min on 16 vCPUs (AMD EPYC)"}, {"method": "r²SCANh, among a few collinear orders from r²SCAN's search", "program": "our DFT code", "values": {"magnetic order": "none"}, "volume_above_measured_percent": 0.5, "vCPU_hours": 0.72, "longest_run": "Our DFT code, r²SCANh relaxation (3 atoms, 800 k-points, 5 steps): 2.6 min on 16 vCPUs (AMD EPYC)"}]}, "without_a_value": [{"methods": ["HSE06 in VASP"], "why": "Our set-up doesn't run it."}, {"methods": ["r²SCAN in ABINIT"], "why": "Our set-up doesn't run it."}, {"methods": ["r²SCAN-L in VASP"], "why": "Our set-up doesn't run it."}, {"methods": ["OFR2 in VASP"], "why": "Our set-up doesn't run it."}]}